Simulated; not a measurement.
{"formula": "CoSi", "space_group": "P2_13", "property": "Sommerfeld coefficient", "units": {"Sommerfeld coefficient": "mJ/(mol K²)"}, "notes": ["A measured coefficient includes the enhancement of the electrons' mass by phonons and by spin fluctuations.", "A value from a ground state's bands leaves out spin–orbit coupling.", "The starting structure is a measured one from the Crystallography Open Database, with 8 atoms in the primitive cell.", "Each ground state has the lowest of a few collinear magnetic orders, which needn't be the real crystal's.", "A method without structure_from relaxed the crystal itself. Its time sums all of its runs on this crystal, with any search of magnetic orders. A method with structure_from starts from that ground state, whose runs its time leaves out, and so does one with relaxed_again_from, which then relaxes the crystal by its own method. Runs on elements and free atoms, which many crystals share, are mostly left out too. Machines differ, so like runs' times can differ severalfold. K-points are counted before symmetry."], "measured": [{"quantity": "Sommerfeld coefficient", "value": 1, "conditions": "at a low temperature, from the heat capacity, on a single crystal", "source": "Sasmal et al., arXiv:2205.05881, 2022"}], "calculated": {"the local density approximation": [{"method": "LDA's bands alone, averaged over about 0.1 eV", "program": "our DFT code", "values": {"Sommerfeld coefficient": 0.728}, "minus_measured": {"Sommerfeld coefficient": -0.272}, "magnetic_order": "none", "vCPU_hours": 0.22, "longest_run": "Our DFT code, LDA single point (16 atoms, 216 k-points, spin-polarised, light settings): 13 s on 16 vCPUs (AMD EPYC)"}], "GGAs": [{"method": "AM05's bands alone, averaged over about 0.1 eV", "program": "VASP 6.6.1", "values": {"Sommerfeld coefficient": 0.742}, "minus_measured": {"Sommerfeld coefficient": -0.258}, "magnetic_order": "none"}, {"method": "BLYP's bands alone, averaged over about 0.1 eV", "program": "our DFT code", "values": {"Sommerfeld coefficient": 0.967}, "minus_measured": {"Sommerfeld coefficient": -0.033}, "magnetic_order": "none", "vCPU_hours": 0.2, "longest_run": "Our DFT code, BLYP single point with band energies (8 atoms, 432 k-points, bands at 426 k-points): 14 s on 4 vCPUs (AMD EPYC)"}, {"method": "PBE's bands alone, averaged over about 0.1 eV", "program": "VASP 6.6.1", "values": {"Sommerfeld coefficient": 0.81}, "minus_measured": {"Sommerfeld coefficient": -0.19}, "magnetic_order": "none"}, {"method": "PBE's bands alone, averaged over about 0.1 eV", "program": "our DFT code", "values": {"Sommerfeld coefficient": 0.808}, "minus_measured": {"Sommerfeld coefficient": -0.192}, "magnetic_order": "none", "vCPU_hours": 0.22, "longest_run": "Our DFT code, PBE single point with band energies (8 atoms, 500 k-points, bands at 425 k-points): 14 s on 4 vCPUs (AMD EPYC)"}, {"method": "PBEsol's bands alone, averaged over about 0.1 eV", "program": "our DFT code", "values": {"Sommerfeld coefficient": 0.752}, "minus_measured": {"Sommerfeld coefficient": -0.248}, "magnetic_order": "none", "vCPU_hours": 0.22, "longest_run": "Our DFT code, PBEsol single point (16 atoms, 6×6×6 k-mesh, spin-polarised, light settings): 23 s on 4 vCPUs (Intel Xeon)"}, {"method": "PBEsol's bands alone, averaged over about 0.1 eV", "program": "VASP 6.6.1", "values": {"Sommerfeld coefficient": 0.752}, "minus_measured": {"Sommerfeld coefficient": -0.248}, "magnetic_order": "none"}, {"method": "revPBE's bands alone, averaged over about 0.1 eV", "program": "our DFT code", "values": {"Sommerfeld coefficient": 0.829}, "minus_measured": {"Sommerfeld coefficient": -0.171}, "magnetic_order": "none", "vCPU_hours": 0.26, "longest_run": "Our DFT code, revPBE single point (16 atoms, 216 k-points, spin-polarised, light settings): 20 s on 16 vCPUs (Intel Xeon)"}, {"method": "RPBE's bands alone, averaged over about 0.1 eV", "program": "our DFT code", "values": {"Sommerfeld coefficient": 0.836}, "minus_measured": {"Sommerfeld coefficient": -0.164}, "magnetic_order": "none", "vCPU_hours": 0.26, "longest_run": "Our DFT code, RPBE single point (8 atoms, 432 k-points, spin-polarised, light settings): 25 s on 4 vCPUs (Intel Xeon)"}], "GGAs with dispersion forces": [{"method": "BEEF-vdW's bands alone, averaged over about 0.1 eV", "program": "VASP 6.6.1", "values": {"Sommerfeld coefficient": 0.832}, "minus_measured": {"Sommerfeld coefficient": -0.168}, "magnetic_order": "none"}, {"method": "optB86b-vdW's bands alone, averaged over about 0.1 eV", "program": "VASP 6.6.1", "values": {"Sommerfeld coefficient": 0.798}, "minus_measured": {"Sommerfeld coefficient": -0.202}, "magnetic_order": "none"}, {"method": "optB88-vdW's bands alone, averaged over about 0.1 eV", "program": "VASP 6.6.1", "values": {"Sommerfeld coefficient": 0.849}, "minus_measured": {"Sommerfeld coefficient": -0.151}, "magnetic_order": "none"}, {"method": "PBE+D3's bands alone, averaged over about 0.1 eV", "program": "our DFT code", "values": {"Sommerfeld coefficient": 0.745}, "minus_measured": {"Sommerfeld coefficient": -0.255}, "magnetic_order": "none", "vCPU_hours": 0.25, "longest_run": "Our DFT code, PBE+D3 single point (16 atoms, 216 k-points, spin-polarised, light settings): 20 s on 16 vCPUs (Intel Xeon)"}, {"method": "rev-vdW-DF2's bands alone, averaged over about 0.1 eV", "program": "VASP 6.6.1", "values": {"Sommerfeld coefficient": 0.805}, "minus_measured": {"Sommerfeld coefficient": -0.195}, "magnetic_order": "none"}, {"method": "revPBE+D3's bands alone, averaged over about 0.1 eV", "program": "our DFT code", "values": {"Sommerfeld coefficient": 0.706}, "minus_measured": {"Sommerfeld coefficient": -0.294}, "magnetic_order": "none", "vCPU_hours": 0.2, "longest_run": "Our DFT code, revPBE+D3 single point with band energies (8 atoms, 9×9×9 k-mesh, bands at 508 k-points): 13 s on 4 vCPUs (AMD EPYC)"}, {"method": "rVV10's bands alone, averaged over about 0.1 eV", "program": "VASP 6.6.1", "values": {"Sommerfeld coefficient": 0.848}, "minus_measured": {"Sommerfeld coefficient": -0.152}, "magnetic_order": "none"}, {"method": "vdW-DF-cx's bands alone, averaged over about 0.1 eV", "program": "VASP 6.6.1", "values": {"Sommerfeld coefficient": 0.771}, "minus_measured": {"Sommerfeld coefficient": -0.229}, "magnetic_order": "none"}, {"method": "vdW-DF2's bands alone, averaged over about 0.1 eV", "program": "VASP 6.6.1", "values": {"Sommerfeld coefficient": 1.0}, "minus_measured": {"Sommerfeld coefficient": 0.0}, "magnetic_order": "none"}, {"method": "vdW-DF3-opt2's bands alone, averaged over about 0.1 eV", "program": "VASP 6.6.1", "values": {"Sommerfeld coefficient": 0.8}, "minus_measured": {"Sommerfeld coefficient": -0.2}, "magnetic_order": "none"}], "meta-GGAs": [{"method": "LAK's bands alone, averaged over about 0.1 eV", "program": "VASP 6.6.1", "qualified_as": {"Sommerfeld coefficient": "in its own antiferromagnetic order"}, "values": {"Sommerfeld coefficient": 0.916}, "minus_measured": {"Sommerfeld coefficient": -0.084}, "magnetic_order": "antiferromagnetic"}, {"method": "MS2's bands alone, averaged over about 0.1 eV", "program": "VASP 6.6.1", "values": {"Sommerfeld coefficient": 0.656}, "minus_measured": {"Sommerfeld coefficient": -0.344}, "magnetic_order": "none"}, {"method": "OFR2's bands alone, averaged over about 0.1 eV", "program": "VASP 6.6.1", "values": {"Sommerfeld coefficient": 0.73}, "minus_measured": {"Sommerfeld coefficient": -0.27}, "magnetic_order": "none"}, {"method": "revTPSS's bands alone, averaged over about 0.1 eV", "program": "VASP 6.6.1", "values": {"Sommerfeld coefficient": 0.716}, "minus_measured": {"Sommerfeld coefficient": -0.284}, "magnetic_order": "none"}, {"method": "r²SCAN's bands alone, averaged over about 0.1 eV", "program": "our DFT code", "values": {"Sommerfeld coefficient": 0.677}, "minus_measured": {"Sommerfeld coefficient": -0.323}, "magnetic_order": "none", "vCPU_hours": 0.46, "longest_run": "Our DFT code, r²SCAN single point (8 atoms, 432 k-points, spin-polarised, light settings): 33 s on 4 vCPUs (Intel Xeon)"}, {"method": "r²SCAN's bands alone, averaged over about 0.1 eV", "program": "VASP 6.6.1", "values": {"Sommerfeld coefficient": 0.67}, "minus_measured": {"Sommerfeld coefficient": -0.33}, "magnetic_order": "none"}, {"method": "r²SCAN's bands alone, averaged over about 0.1 eV", "program": "ABINIT 10.8.3", "values": {"Sommerfeld coefficient": 0.68}, "minus_measured": {"Sommerfeld coefficient": -0.32}, "magnetic_order": "none"}, {"method": "r²SCAN+D3's bands alone, averaged over about 0.1 eV", "program": "our DFT code", "values": {"Sommerfeld coefficient": 0.652}, "minus_measured": {"Sommerfeld coefficient": -0.348}, "magnetic_order": "none", "vCPU_hours": 0.51, "longest_run": "Our DFT code, r²SCAN+D3 single point (16 atoms, 216 k-points, spin-polarised, light settings): 27 s on 16 vCPUs (Intel Xeon)"}, {"method": "r²SCAN+D4's bands alone, averaged over about 0.1 eV", "program": "our DFT code", "values": {"Sommerfeld coefficient": 0.661}, "minus_measured": {"Sommerfeld coefficient": -0.339}, "magnetic_order": "none", "vCPU_hours": 0.35, "longest_run": "Our DFT code, r²SCAN+D4 single point (16 atoms, 216 k-points, spin-polarised, light settings): 23 s on 16 vCPUs (Intel Xeon)"}, {"method": "r²SCAN+rVV10's bands alone, averaged over about 0.1 eV", "program": "our DFT code", "values": {"Sommerfeld coefficient": 0.666}, "minus_measured": {"Sommerfeld coefficient": -0.334}, "magnetic_order": "none", "vCPU_hours": 0.56, "longest_run": "Our DFT code, r²SCAN+rVV10 single point (16 atoms, 216 k-points, spin-polarised, light settings): 33 s on 16 vCPUs (AMD EPYC)"}, {"method": "r²SCAN-L's bands alone, averaged over about 0.1 eV", "program": "VASP 6.6.1", "values": {"Sommerfeld coefficient": 0.776}, "minus_measured": {"Sommerfeld coefficient": -0.224}, "magnetic_order": "none"}]}, "without_a_value": [{"methods": ["PBE+U in our DFT code"], "why": "Our set-up doesn't run it: PBE+U's Hubbard U and elements' energies were fitted to oxides, and don't hold in an alloy."}, {"methods": ["SCAN in VASP"], "why": "Our set-up doesn't run it."}]}